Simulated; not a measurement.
{"formula": "Mg4Ta2O9", "space_group": "P-3c1", "property": "permittivity and refractive index", "units": {}, "notes": ["A static permittivity can change greatly with temperature where a phonon is soft.", "The starting structure is a measured one from the Crystallography Open Database, with 30 atoms in the primitive cell.", "A method without structure_from relaxed the crystal itself. Its time sums all of its runs on this crystal, with any search of magnetic orders. A method with structure_from starts from that ground state, whose runs its time leaves out, and so does one with relaxed_again_from, which then relaxes the crystal by its own method. Runs on elements and free atoms, which many crystals share, are mostly left out too. Machines differ, so like runs' times can differ severalfold. K-points are counted before symmetry."], "caution": "Some of these results are doubtful; see the notes after them.", "measured": [{"quantity": "static permittivity", "value": 11.5, "conditions": "by microwave dielectric measurement, on a ceramic", "source": "Ogawa et al., Journal of the European Ceramic Society, 2003"}], "calculated": {"the local density approximation": [{"method": "LDA", "program": "our DFT code", "structure_from": "LDA", "calculation": "the dielectric response", "caution": "Some of these results are doubtful; see the notes after them.", "values": {"static permittivity": 12.0}, "details": {"static permittivity": "a mean over directions, with 11.5 along a and 12.9 along c of the calculated P-3c1 cell"}, "minus_measured": {"static permittivity": 0.5}, "vCPU_hours": 0.76, "longest_run": "Our DFT code, LDA DFPT Γ-point phonons, permittivity and Born charges with their ground state (30 atoms, 36 k-points, 36-point k-mesh for the field's response in a reduced basis): 2.8 min on 16 vCPUs (AMD EPYC)"}], "GGAs": [{"method": "BLYP", "program": "our DFT code", "structure_from": "BLYP", "calculation": "the dielectric response", "values": {"static permittivity": 13.8}, "details": {"static permittivity": "a mean over directions, with 13.2 along a and 15.1 along c of the calculated P-3c1 cell"}, "minus_measured": {"static permittivity": 2.3}, "vCPU_hours": 0.8, "longest_run": "Our DFT code, BLYP DFPT Γ-point phonons, permittivity and Born charges with their ground state (30 atoms, 36 k-points, 36-point k-mesh for the field's response in a reduced basis): 3.0 min on 16 vCPUs (AMD EPYC)"}, {"method": "PBE", "program": "our DFT code", "structure_from": "PBE", "calculation": "the dielectric response", "caution": "Some of these results are doubtful; see the notes after them.", "values": {"static permittivity": 13.3}, "details": {"static permittivity": "a mean over directions, with 12.7 along a and 14.5 along c of the calculated P-3c1 cell"}, "minus_measured": {"static permittivity": 1.8}, "vCPU_hours": 0.68, "longest_run": "Our DFT code, PBE DFPT Γ-point phonons, permittivity and Born charges with their ground state (30 atoms, 36 k-points, 36-point k-mesh for the field's response in a reduced basis): 2.5 min on 16 vCPUs (AMD EPYC)"}, {"method": "PBEsol", "program": "our DFT code", "structure_from": "PBEsol", "calculation": "the dielectric response", "caution": "Some of these results are doubtful; see the notes after them.", "values": {"static permittivity": 12.5}, "details": {"static permittivity": "a mean over directions, with 12 along a and 13.5 along c of the calculated P-3c1 cell"}, "minus_measured": {"static permittivity": 1.0}, "vCPU_hours": 0.77, "longest_run": "Our DFT code, PBEsol DFPT Γ-point phonons, permittivity and Born charges with their ground state (30 atoms, 36 k-points, 36-point k-mesh for the field's response in a reduced basis): 2.9 min on 16 vCPUs (AMD EPYC)"}, {"method": "revPBE", "program": "our DFT code", "structure_from": "revPBE", "calculation": "the dielectric response", "values": {"static permittivity": 13.8}, "details": {"static permittivity": "a mean over directions, with 13.1 along a and 15.2 along c of the calculated P-3c1 cell"}, "minus_measured": {"static permittivity": 2.3}, "vCPU_hours": 1.2, "longest_run": "Our DFT code, revPBE DFPT Γ-point phonons, permittivity and Born charges with their ground state (30 atoms, 36 k-points, 36-point k-mesh for the field's response in a reduced basis): 4.5 min on 16 vCPUs (AMD EPYC)"}, {"method": "RPBE", "program": "our DFT code", "structure_from": "RPBE", "calculation": "the dielectric response", "values": {"static permittivity": 14.0}, "details": {"static permittivity": "a mean over directions, with 13.3 along a and 15.4 along c of the calculated P-3c1 cell"}, "minus_measured": {"static permittivity": 2.5}, "vCPU_hours": 1.7, "longest_run": "Our DFT code, RPBE DFPT Γ-point phonons, permittivity and Born charges with their ground state (30 atoms, 36 k-points, 36-point k-mesh for the field's response in a reduced basis): 6.4 min on 16 vCPUs (AMD EPYC)"}], "GGAs with dispersion forces": [{"method": "PBE+D3", "program": "our DFT code", "structure_from": "PBE+D3", "calculation": "the dielectric response", "caution": "Some of these results are doubtful; see the notes after them.", "values": {"static permittivity": 12.5}, "details": {"static permittivity": "a mean over directions, with 11.9 along a and 13.7 along c of the calculated P-3c1 cell"}, "minus_measured": {"static permittivity": 1.0}, "vCPU_hours": 0.6, "longest_run": "Our DFT code, PBE+D3 DFPT Γ-point phonons, permittivity and Born charges with their ground state (30 atoms, 36 k-points, 36-point k-mesh for the field's response in a reduced basis): 2.3 min on 16 vCPUs (AMD EPYC)"}, {"method": "revPBE+D3", "program": "our DFT code", "structure_from": "revPBE+D3", "calculation": "the dielectric response", "caution": "Some of these results are doubtful; see the notes after them.", "values": {"static permittivity": 12.3}, "details": {"static permittivity": "a mean over directions, with 11.7 along a and 13.6 along c of the calculated P-3c1 cell"}, "minus_measured": {"static permittivity": 0.8}, "vCPU_hours": 0.72, "longest_run": "Our DFT code, revPBE+D3 DFPT Γ-point phonons, permittivity and Born charges with their ground state (30 atoms, 36 k-points, 36-point k-mesh for the field's response in a reduced basis): 2.7 min on 16 vCPUs (AMD EPYC)"}], "meta-GGAs": [{"method": "r²SCAN", "program": "our DFT code", "structure_from": "r²SCAN", "calculation": "the dielectric response", "values": {"static permittivity": 11.9}, "details": {"static permittivity": "a mean over directions, with 11.4 along a and 12.9 along c of the calculated P-3c1 cell"}, "minus_measured": {"static permittivity": 0.4}, "vCPU_hours": 1.6, "longest_run": "Our DFT code, r²SCAN DFPT Γ-point phonons, permittivity and Born charges with their ground state (30 atoms, 36 k-points, 36-point k-mesh for the field's response in a reduced basis): 6.0 min on 16 vCPUs (AMD EPYC)"}, {"method": "r²SCAN", "program": "VASP 6.6.1", "structure_from": "r²SCAN", "calculation": "the dielectric response", "notes": ["VASP calculated the response to a field from finite fields, and the vibrations at Γ from displacements in r²SCAN, for the crystal as our DFT code relaxed it."], "values": {"static permittivity": 11.7}, "details": {"static permittivity": "a mean over directions, with 11.1 along a and 12.8 along c of the calculated P-3c1 cell"}, "minus_measured": {"static permittivity": 0.2}}, {"method": "r²SCAN+D3", "program": "our DFT code", "structure_from": "r²SCAN+D3", "calculation": "the dielectric response", "values": {"static permittivity": 11.6}, "details": {"static permittivity": "a mean over directions, with 11.1 along a and 12.6 along c of the calculated P-3c1 cell"}, "minus_measured": {"static permittivity": 0.1}, "vCPU_hours": 1.4, "longest_run": "Our DFT code, r²SCAN+D3 DFPT Γ-point phonons, permittivity and Born charges with their ground state (30 atoms, 36 k-points, 36-point k-mesh for the field's response in a reduced basis): 5.1 min on 16 vCPUs (AMD EPYC)"}, {"method": "r²SCAN+D4", "program": "our DFT code", "structure_from": "r²SCAN+D4", "calculation": "the dielectric response", "values": {"static permittivity": 11.8}, "details": {"static permittivity": "a mean over directions, with 11.3 along a and 12.8 along c of the calculated P-3c1 cell"}, "minus_measured": {"static permittivity": 0.3}, "vCPU_hours": 2.2, "longest_run": "Our DFT code, r²SCAN+D4 finite-difference Γ-point phonons with their ground state (30 atoms, 36 k-points): 5.7 min on 16 vCPUs (Intel Xeon)"}, {"method": "r²SCAN+rVV10", "program": "our DFT code", "structure_from": "r²SCAN+rVV10", "calculation": "the dielectric response", "values": {"static permittivity": 11.7}, "details": {"static permittivity": "a mean over directions, with 11.2 along a and 12.7 along c of the calculated P-3c1 cell"}, "minus_measured": {"static permittivity": 0.2}, "vCPU_hours": 4.7, "longest_run": "Our DFT code, r²SCAN+rVV10 finite-difference Γ-point phonons with their ground state (30 atoms, 36 k-points): 16 min on 16 vCPUs (AMD EPYC)"}], "hybrid functionals": [{"method": "B3LYP", "program": "our DFT code", "structure_from": "B3LYP", "calculation": "the dielectric response", "caution": "Some of these results are doubtful; see the notes after them.", "values": {"static permittivity": 12.7}, "details": {"static permittivity": "a mean over directions, with 12.2 along a and 13.7 along c of the calculated P-3c1 cell"}, "minus_measured": {"static permittivity": 1.2}, "vCPU_hours": 16, "longest_run": "Our DFT code, B3LYP DFPT Γ-point phonons with their ground state (30 atoms, 36 k-points): 24 min on 32 vCPUs (AMD EPYC)"}, {"method": "HSE06", "program": "our DFT code", "structure_from": "HSE06", "calculation": "the dielectric response", "values": {"static permittivity": 12.1}, "details": {"static permittivity": "a mean over directions, with 11.6 along a and 13 along c of the calculated P-3c1 cell"}, "minus_measured": {"static permittivity": 0.6}, "vCPU_hours": 21, "longest_run": "Our DFT code, HSE06 DFPT Γ-point phonons with their ground state (30 atoms, 36 k-points): 33 min on 32 vCPUs (Intel Xeon)"}, {"method": "HSE06+D3", "program": "our DFT code", "structure_from": "HSE06+D3", "calculation": "the dielectric response", "caution": "Some of these results are doubtful; see the notes after them.", "values": {"static permittivity": 11.3}, "details": {"static permittivity": "a mean over directions, with 10.9 along a and 12.2 along c of the calculated P-3c1 cell"}, "minus_measured": {"static permittivity": -0.2}, "vCPU_hours": 13, "longest_run": "Our DFT code, HSE06+D3 DFPT Γ-point phonons with their ground state (30 atoms, 36 k-points): 21 min on 32 vCPUs (AMD EPYC)"}, {"method": "HSEsol", "program": "our DFT code", "structure_from": "HSEsol", "calculation": "the dielectric response", "caution": "Some of these results are doubtful; see the notes after them.", "values": {"static permittivity": 11.6}, "details": {"static permittivity": "a mean over directions, with 11.2 along a and 12.5 along c of the calculated P-3c1 cell"}, "minus_measured": {"static permittivity": 0.1}, "vCPU_hours": 13, "longest_run": "Our DFT code, HSEsol DFPT Γ-point phonons with their ground state (30 atoms, 36 k-points): 22 min on 32 vCPUs (AMD EPYC)"}, {"method": "PBE0", "program": "our DFT code", "structure_from": "PBE0", "calculation": "the dielectric response", "values": {"static permittivity": 12.0}, "details": {"static permittivity": "a mean over directions, with 11.6 along a and 12.9 along c of the calculated P-3c1 cell"}, "minus_measured": {"static permittivity": 0.5}, "vCPU_hours": 17, "longest_run": "Our DFT code, PBE0 DFPT Γ-point phonons with their ground state (30 atoms, 36 k-points): 20 min on 32 vCPUs (AMD EPYC)"}, {"method": "r²SCAN0", "program": "our DFT code", "structure_from": "r²SCAN0", "calculation": "the dielectric response", "values": {"static permittivity": 11.3}, "details": {"static permittivity": "a mean over directions, with 10.9 along a and 12.2 along c of the calculated P-3c1 cell"}, "minus_measured": {"static permittivity": -0.2}, "vCPU_hours": 12, "longest_run": "Our DFT code, r²SCAN0 DFPT Γ-point phonons with their ground state (30 atoms, 36 k-points): 21 min on 32 vCPUs (AMD EPYC)"}, {"method": "r²SCANh", "program": "our DFT code", "structure_from": "r²SCANh", "calculation": "the dielectric response", "caution": "Some of these results are doubtful; see the notes after them.", "values": {"static permittivity": 11.7}, "details": {"static permittivity": "a mean over directions, with 11.2 along a and 12.6 along c of the calculated P-3c1 cell"}, "minus_measured": {"static permittivity": 0.2}, "vCPU_hours": 26, "longest_run": "Our DFT code, r²SCANh DFPT Γ-point phonons with their ground state (30 atoms, 36 k-points): 46 min on 32 vCPUs (Intel Xeon)"}]}, "notes_on_the_results": {"notes_on_several_methods": [{"methods": ["LDA", "PBE", "PBEsol", "PBE+D3", "revPBE+D3"], "note": "The k-mesh may be coarse for the vibrations. It wasn't refined further, since a small error in their forces would change the static permittivity by under 4%."}, {"methods": ["B3LYP", "HSE06+D3", "HSEsol", "r²SCANh"], "note": "The field's k-mesh was a little too coarse. So the response is corrected by two thirds of the change that r²SCAN shows from that mesh to a converged one, since HSE06's electronic permittivity changed by about that share in our tests."}]}}